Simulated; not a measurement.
{"formula": "TiC", "space_group": "Fm-3m", "property": "thermal expansion", "units": {"mean linear thermal expansion": "10⁻⁶/K"}, "notes": ["The starting structure is a measured one from the Crystallography Open Database, with 2 atoms in the primitive cell.", "A method without structure_from relaxed the crystal itself. Its time sums all of its runs on this crystal, with any search of magnetic orders. A method with structure_from starts from that ground state, whose runs its time leaves out, and so does one with relaxed_again_from, which then relaxes the crystal by its own method. Runs on elements and free atoms, which many crystals share, are mostly left out too. Machines differ, so like runs' times can differ severalfold. K-points are counted before symmetry."], "notes_on_several_methods": [{"methods": "all", "note": "This first-order formula was chosen here over the full quasi-harmonic one because it matched measured expansions better, and this crystal may have been among those compared."}], "measured": [{"quantity": "mean linear thermal expansion", "value": 7.98, "conditions": "a mean over that range, from 298 to 1,273 K, by x-ray diffraction, on a powder from a sputtered film", "source": "Kickinger, thesis, 2018"}], "calculated": {"learned potentials": [{"method": "PET-MAD, quasi-harmonic to first order, on a structure that the potential relaxed and DFT didn't", "program": "the learned potential PET-MAD", "relaxed_again_from": "r²SCAN", "calculation": "quasi-harmonic phonons in a learned potential", "values": {"mean linear thermal expansion": 7.53}, "minus_measured": {"mean linear thermal expansion": -0.45}, "vCPU_hours": 0.069, "longest_run": "The learned potential PET-MAD, relaxation, and quasi-harmonic phonons in supercells (2-atom unit cell): 45 s on 4 vCPUs (AMD EPYC)"}, {"method": "PET-OMAD, quasi-harmonic to first order, on a structure that the potential relaxed and DFT didn't", "program": "the learned potential PET-OMAD", "relaxed_again_from": "r²SCAN", "calculation": "quasi-harmonic phonons in a learned potential", "values": {"mean linear thermal expansion": 6.83}, "minus_measured": {"mean linear thermal expansion": -1.15}, "vCPU_hours": 0.05, "longest_run": "The learned potential PET-OMAD, relaxation, and quasi-harmonic phonons in supercells (2-atom unit cell): 31 s on 4 vCPUs (AMD EPYC)"}, {"method": "PET-OMat, quasi-harmonic to first order, on a structure that the potential relaxed and DFT didn't", "program": "the learned potential PET-OMat", "relaxed_again_from": "r²SCAN", "calculation": "quasi-harmonic phonons in a learned potential", "values": {"mean linear thermal expansion": 8.49}, "minus_measured": {"mean linear thermal expansion": 0.51}, "vCPU_hours": 0.049, "longest_run": "The learned potential PET-OMat, relaxation, and quasi-harmonic phonons in supercells (2-atom unit cell): 33 s on 4 vCPUs (AMD EPYC)"}], "GGAs": [{"method": "PBEsol, quasi-harmonic to first order, on the crystal relaxed again in that", "program": "The DFT code; the learned potential PET-OMAD; the learned potential PET-MAD; the learned potential PET-OMat", "relaxed_again_from": "r²SCAN", "calculation": "quasi-harmonic phonons", "notes": ["Learned potentials only chose its wavevectors and screened its stability."], "values": {"mean linear thermal expansion": 7.28}, "minus_measured": {"mean linear thermal expansion": -0.7}, "vCPU_hours": 0.19, "longest_run": "PBEsol single point (8 atoms, 385 k-points): 8 s on 4 vCPUs (AMD EPYC)"}], "meta-GGAs": [{"method": "r²SCAN, quasi-harmonic to first order", "program": "The DFT code; the learned potential PET-OMAD; the learned potential PET-MAD; the learned potential PET-OMat", "structure_from": "r²SCAN", "calculation": "quasi-harmonic phonons", "notes": ["Learned potentials only chose its wavevectors and screened its stability."], "values": {"mean linear thermal expansion": 7.48}, "minus_measured": {"mean linear thermal expansion": -0.5}, "vCPU_hours": 0.33, "longest_run": "r²SCAN single point (8 atoms, 396 k-points): 19 s on 4 vCPUs (AMD EPYC)"}]}}